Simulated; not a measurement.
{"formula": "Mg2Ge", "space_group": "Fm-3m", "property": "stiffness", "units": {"bulk modulus": "GPa", "isotropic shear modulus": "GPa", "elastic constant C₁₁": "GPa", "elastic constant C₁₂": "GPa", "elastic constant C₄₄": "GPa"}, "notes": ["Crystals usually soften as they warm, so a modulus that is measured at room temperature tends to lie below the true one at 0 K.", "The starting structure is a measured one from the Crystallography Open Database, with 3 atoms in the primitive cell.", "A method without structure_from relaxed the crystal itself. Its time sums all of its runs on this crystal, with any search of magnetic orders. A method with structure_from starts from that ground state, whose runs its time leaves out, and so does one with relaxed_again_from, which then relaxes the crystal by its own method. Runs on elements and free atoms, which many crystals share, are mostly left out too. Machines differ, so like runs' times can differ severalfold. K-points are counted before symmetry."], "measured": [{"quantity": "bulk modulus", "value": 54.6, "source": "quoted by Jin et al., RSC Advances, 2016"}, {"quantity": "isotropic shear modulus", "value": 46.9, "source": "quoted by Jin et al., RSC Advances, 2016"}, {"quantity": "elastic constant C₁₁", "value": 117.9, "source": "quoted by Jin et al., RSC Advances, 2016"}, {"quantity": "elastic constant C₁₂", "value": 23, "source": "quoted by Jin et al., RSC Advances, 2016"}, {"quantity": "elastic constant C₄₄", "value": 46.5, "source": "quoted by Jin et al., RSC Advances, 2016"}], "calculated": {"the local density approximation": [{"method": "LDA", "program": "our DFT code", "structure_from": "LDA", "calculation": "small strains", "values": {"bulk modulus": 56.4, "isotropic shear modulus": 47.6, "elastic constant C₁₁": 120, "elastic constant C₁₂": 24.6, "elastic constant C₄₄": 47.5}, "minus_measured": {"bulk modulus": 1.8, "isotropic shear modulus": 0.7, "elastic constant C₁₁": 2, "elastic constant C₁₂": 1.6, "elastic constant C₄₄": 1.0}, "vCPU_hours": 0.22, "longest_run": "Our DFT code, LDA relaxation in a fixed cell for the elastic constants (3 atoms, 17×17×17 k-mesh, 3 steps): 25 s on 16 vCPUs (Intel Xeon)"}], "GGAs": [{"method": "AM05", "program": "VASP 6.6.1", "structure_from": "AM05", "calculation": "small strains", "values": {"bulk modulus": 52.0, "isotropic shear modulus": 44.2, "elastic constant C₁₁": 112, "elastic constant C₁₂": 22.0, "elastic constant C₄₄": 43.6}, "minus_measured": {"bulk modulus": -2.6, "isotropic shear modulus": -2.7, "elastic constant C₁₁": -6, "elastic constant C₁₂": -1.0, "elastic constant C₄₄": -2.9}}, {"method": "BLYP", "program": "our DFT code", "structure_from": "BLYP", "calculation": "small strains", "values": {"bulk modulus": 45.5, "isotropic shear modulus": 40.6, "elastic constant C₁₁": 102, "elastic constant C₁₂": 17.0, "elastic constant C₄₄": 39.2}, "minus_measured": {"bulk modulus": -9.1, "isotropic shear modulus": -6.3, "elastic constant C₁₁": -16, "elastic constant C₁₂": -6.0, "elastic constant C₄₄": -7.3}, "vCPU_hours": 0.2, "longest_run": "Our DFT code, BLYP relaxation in a fixed cell for the elastic constants (3 atoms, 16×16×16 k-mesh, 3 steps): 32 s on 16 vCPUs (Intel Xeon)"}, {"method": "PBE", "program": "our DFT code", "structure_from": "PBE", "calculation": "small strains", "values": {"bulk modulus": 49.7, "isotropic shear modulus": 42.5, "elastic constant C₁₁": 108, "elastic constant C₁₂": 20.8, "elastic constant C₄₄": 41.9}, "minus_measured": {"bulk modulus": -4.9, "isotropic shear modulus": -4.4, "elastic constant C₁₁": -10, "elastic constant C₁₂": -2.2, "elastic constant C₄₄": -4.6}, "vCPU_hours": 0.084, "longest_run": "Our DFT code, PBE relaxation in a fixed cell for the elastic constants (3 atoms, 16×16×16 k-mesh, 3 steps): 10 s on 16 vCPUs (Intel Xeon)"}, {"method": "PBEsol", "program": "our DFT code", "structure_from": "PBEsol", "calculation": "small strains", "values": {"bulk modulus": 52.8, "isotropic shear modulus": 44.7, "elastic constant C₁₁": 113, "elastic constant C₁₂": 22.5, "elastic constant C₄₄": 44.2}, "minus_measured": {"bulk modulus": -1.8, "isotropic shear modulus": -2.2, "elastic constant C₁₁": -5, "elastic constant C₁₂": -0.5, "elastic constant C₄₄": -2.3}, "vCPU_hours": 0.13, "longest_run": "Our DFT code, PBEsol relaxation in a fixed cell for the elastic constants (3 atoms, 17×17×17 k-mesh, 3 steps): 22 s on 16 vCPUs (Intel Xeon)"}, {"method": "revPBE", "program": "our DFT code", "structure_from": "revPBE", "calculation": "small strains", "values": {"bulk modulus": 47.5, "isotropic shear modulus": 41.0, "elastic constant C₁₁": 104, "elastic constant C₁₂": 19.2, "elastic constant C₄₄": 40.1}, "minus_measured": {"bulk modulus": -7.1, "isotropic shear modulus": -5.9, "elastic constant C₁₁": -14, "elastic constant C₁₂": -3.8, "elastic constant C₄₄": -6.4}, "vCPU_hours": 0.28, "longest_run": "Our DFT code, revPBE relaxation in a fixed cell for the elastic constants (3 atoms, 16×16×16 k-mesh, 3 steps): 38 s on 16 vCPUs (Intel Xeon)"}, {"method": "RPBE", "program": "our DFT code", "structure_from": "RPBE", "calculation": "small strains", "values": {"bulk modulus": 47.0, "isotropic shear modulus": 40.6, "elastic constant C₁₁": 103, "elastic constant C₁₂": 18.9, "elastic constant C₄₄": 39.6}, "minus_measured": {"bulk modulus": -7.6, "isotropic shear modulus": -6.3, "elastic constant C₁₁": -15, "elastic constant C₁₂": -4.1, "elastic constant C₄₄": -6.9}, "vCPU_hours": 0.28, "longest_run": "Our DFT code, RPBE relaxation in a fixed cell for the elastic constants (3 atoms, 16×16×16 k-mesh, 3 steps): 37 s on 16 vCPUs (Intel Xeon)"}], "GGAs with dispersion forces": [{"method": "BEEF-vdW", "program": "VASP 6.6.1", "structure_from": "BEEF-vdW", "calculation": "small strains", "values": {"bulk modulus": 49.8, "isotropic shear modulus": 42.8, "elastic constant C₁₁": 107, "elastic constant C₁₂": 21.3, "elastic constant C₄₄": 42.9}, "minus_measured": {"bulk modulus": -4.8, "isotropic shear modulus": -4.1, "elastic constant C₁₁": -11, "elastic constant C₁₂": -1.7, "elastic constant C₄₄": -3.6}}, {"method": "optB86b-vdW", "program": "VASP 6.6.1", "structure_from": "optB86b-vdW", "calculation": "small strains", "values": {"bulk modulus": 52.3, "isotropic shear modulus": 44.5, "elastic constant C₁₁": 113, "elastic constant C₁₂": 22.1, "elastic constant C₄₄": 44.0}, "minus_measured": {"bulk modulus": -2.3, "isotropic shear modulus": -2.4, "elastic constant C₁₁": -5, "elastic constant C₁₂": -0.9, "elastic constant C₄₄": -2.5}}, {"method": "optB88-vdW", "program": "VASP 6.6.1", "structure_from": "optB88-vdW", "calculation": "small strains", "values": {"bulk modulus": 51.5, "isotropic shear modulus": 44.3, "elastic constant C₁₁": 112, "elastic constant C₁₂": 21.3, "elastic constant C₄₄": 43.8}, "minus_measured": {"bulk modulus": -3.1, "isotropic shear modulus": -2.6, "elastic constant C₁₁": -6, "elastic constant C₁₂": -1.7, "elastic constant C₄₄": -2.7}}, {"method": "PBE+D3", "program": "our DFT code", "structure_from": "PBE+D3", "calculation": "small strains", "values": {"bulk modulus": 54.8, "isotropic shear modulus": 46.7, "elastic constant C₁₁": 117, "elastic constant C₁₂": 23.9, "elastic constant C₄₄": 47.0}, "minus_measured": {"bulk modulus": 0.2, "isotropic shear modulus": -0.2, "elastic constant C₁₁": -1, "elastic constant C₁₂": 0.9, "elastic constant C₄₄": 0.5}, "vCPU_hours": 0.12, "longest_run": "Our DFT code, PBE+D3 relaxation in a fixed cell for the elastic constants (3 atoms, 17×17×17 k-mesh, 3 steps): 20 s on 16 vCPUs (Intel Xeon)"}, {"method": "rev-vdW-DF2", "program": "VASP 6.6.1", "structure_from": "rev-vdW-DF2", "calculation": "small strains", "values": {"bulk modulus": 51.5, "isotropic shear modulus": 43.9, "elastic constant C₁₁": 111, "elastic constant C₁₂": 21.7, "elastic constant C₄₄": 43.4}, "minus_measured": {"bulk modulus": -3.1, "isotropic shear modulus": -3.0, "elastic constant C₁₁": -7, "elastic constant C₁₂": -1.3, "elastic constant C₄₄": -3.1}}, {"method": "revPBE+D3", "program": "our DFT code", "structure_from": "revPBE+D3", "calculation": "small strains", "values": {"bulk modulus": 57.0, "isotropic shear modulus": 49.0, "elastic constant C₁₁": 121, "elastic constant C₁₂": 24.9, "elastic constant C₄₄": 49.6}, "minus_measured": {"bulk modulus": 2.4, "isotropic shear modulus": 2.1, "elastic constant C₁₁": 3, "elastic constant C₁₂": 1.9, "elastic constant C₄₄": 3.1}, "vCPU_hours": 0.26, "longest_run": "Our DFT code, revPBE+D3 relaxation in a fixed cell for the elastic constants (3 atoms, 17×17×17 k-mesh, 3 steps): 35 s on 16 vCPUs (Intel Xeon)"}, {"method": "rVV10", "program": "VASP 6.6.1", "structure_from": "rVV10", "calculation": "small strains", "values": {"bulk modulus": 48.7, "isotropic shear modulus": 41.3, "elastic constant C₁₁": 104, "elastic constant C₁₂": 20.9, "elastic constant C₄₄": 41.2}, "minus_measured": {"bulk modulus": -5.9, "isotropic shear modulus": -5.6, "elastic constant C₁₁": -14, "elastic constant C₁₂": -2.1, "elastic constant C₄₄": -5.3}}, {"method": "vdW-DF-cx", "program": "VASP 6.6.1", "structure_from": "vdW-DF-cx", "calculation": "small strains", "values": {"bulk modulus": 51.3, "isotropic shear modulus": 44.5, "elastic constant C₁₁": 112, "elastic constant C₁₂": 20.9, "elastic constant C₄₄": 43.7}, "minus_measured": {"bulk modulus": -3.3, "isotropic shear modulus": -2.4, "elastic constant C₁₁": -6, "elastic constant C₁₂": -2.1, "elastic constant C₄₄": -2.8}}, {"method": "vdW-DF2", "program": "VASP 6.6.1", "structure_from": "vdW-DF2", "calculation": "small strains", "values": {"bulk modulus": 44.3, "isotropic shear modulus": 38.4, "elastic constant C₁₁": 97.2, "elastic constant C₁₂": 17.8, "elastic constant C₄₄": 37.5}, "minus_measured": {"bulk modulus": -10.3, "isotropic shear modulus": -8.5, "elastic constant C₁₁": -20.7, "elastic constant C₁₂": -5.2, "elastic constant C₄₄": -9.0}}, {"method": "vdW-DF3-opt2", "program": "VASP 6.6.1", "structure_from": "vdW-DF3-opt2", "calculation": "small strains", "values": {"bulk modulus": 51.9, "isotropic shear modulus": 44.2, "elastic constant C₁₁": 112, "elastic constant C₁₂": 22.0, "elastic constant C₄₄": 43.8}, "minus_measured": {"bulk modulus": -2.7, "isotropic shear modulus": -2.7, "elastic constant C₁₁": -6, "elastic constant C₁₂": -1.0, "elastic constant C₄₄": -2.7}}], "meta-GGAs": [{"method": "LAK", "program": "VASP 6.6.1", "structure_from": "LAK", "calculation": "small strains", "values": {"bulk modulus": 54.7, "isotropic shear modulus": 50.8, "elastic constant C₁₁": 122, "elastic constant C₁₂": 21.0, "elastic constant C₄₄": 50.9}, "minus_measured": {"bulk modulus": 0.1, "isotropic shear modulus": 3.9, "elastic constant C₁₁": 4, "elastic constant C₁₂": -2.0, "elastic constant C₄₄": 4.4}}, {"method": "MS2", "program": "VASP 6.6.1", "structure_from": "MS2", "calculation": "small strains", "values": {"bulk modulus": 55.8, "isotropic shear modulus": 47.2, "elastic constant C₁₁": 119, "elastic constant C₁₂": 24.1, "elastic constant C₄₄": 46.9}, "minus_measured": {"bulk modulus": 1.2, "isotropic shear modulus": 0.3, "elastic constant C₁₁": 1, "elastic constant C₁₂": 1.1, "elastic constant C₄₄": 0.4}}, {"method": "OFR2", "program": "VASP 6.6.1", "structure_from": "OFR2", "calculation": "small strains", "values": {"bulk modulus": 55.6, "isotropic shear modulus": 49.5, "elastic constant C₁₁": 123, "elastic constant C₁₂": 22.0, "elastic constant C₄₄": 48.8}, "minus_measured": {"bulk modulus": 1.0, "isotropic shear modulus": 2.6, "elastic constant C₁₁": 5, "elastic constant C₁₂": -1.0, "elastic constant C₄₄": 2.3}}, {"method": "revTPSS", "program": "VASP 6.6.1", "structure_from": "revTPSS", "calculation": "small strains", "values": {"bulk modulus": 53.5, "isotropic shear modulus": 44.9, "elastic constant C₁₁": 114, "elastic constant C₁₂": 23.0, "elastic constant C₄₄": 44.4}, "minus_measured": {"bulk modulus": -1.1, "isotropic shear modulus": -2.0, "elastic constant C₁₁": -4, "elastic constant C₁₂": 0.0, "elastic constant C₄₄": -2.1}}, {"method": "r²SCAN", "program": "our DFT code", "structure_from": "r²SCAN", "calculation": "small strains", "values": {"bulk modulus": 55.8, "isotropic shear modulus": 49.6, "elastic constant C₁₁": 124, "elastic constant C₁₂": 21.5, "elastic constant C₄₄": 48.5}, "minus_measured": {"bulk modulus": 1.2, "isotropic shear modulus": 2.7, "elastic constant C₁₁": 6, "elastic constant C₁₂": -1.5, "elastic constant C₄₄": 2.0}, "vCPU_hours": 0.21, "longest_run": "Our DFT code, r²SCAN relaxation in a fixed cell for the elastic constants (3 atoms, 16×16×16 k-mesh, 3 steps): 27 s on 16 vCPUs (Intel Xeon)"}, {"method": "r²SCAN", "program": "VASP 6.6.1", "structure_from": "r²SCAN", "calculation": "small strains", "values": {"bulk modulus": 56.6, "isotropic shear modulus": 50.3, "elastic constant C₁₁": 126, "elastic constant C₁₂": 22.1, "elastic constant C₄₄": 49.3}, "minus_measured": {"bulk modulus": 2.0, "isotropic shear modulus": 3.4, "elastic constant C₁₁": 8, "elastic constant C₁₂": -0.9, "elastic constant C₄₄": 2.8}}, {"method": "r²SCAN+D3", "program": "our DFT code", "structure_from": "r²SCAN+D3", "calculation": "small strains", "values": {"bulk modulus": 58.2, "isotropic shear modulus": 51.7, "elastic constant C₁₁": 128, "elastic constant C₁₂": 23.0, "elastic constant C₄₄": 51.1}, "minus_measured": {"bulk modulus": 3.6, "isotropic shear modulus": 4.8, "elastic constant C₁₁": 10, "elastic constant C₁₂": 0.0, "elastic constant C₄₄": 4.6}, "vCPU_hours": 0.039, "longest_run": "Our DFT code, r²SCAN+D3 relaxation in a fixed cell for the elastic constants (3 atoms, 9×9×9 k-mesh, 3 steps): 20 s on 4 vCPUs (Intel Xeon)"}, {"method": "r²SCAN+D4", "program": "our DFT code", "structure_from": "r²SCAN+D4", "calculation": "small strains", "values": {"bulk modulus": 57.1, "isotropic shear modulus": 50.7, "elastic constant C₁₁": 126, "elastic constant C₁₂": 22.4, "elastic constant C₄₄": 49.7}, "minus_measured": {"bulk modulus": 2.5, "isotropic shear modulus": 3.8, "elastic constant C₁₁": 8, "elastic constant C₁₂": -0.6, "elastic constant C₄₄": 3.2}, "vCPU_hours": 0.036, "longest_run": "Our DFT code, r²SCAN+D4 relaxation in a fixed cell for the elastic constants (3 atoms, 9×9×9 k-mesh, 3 steps): 16 s on 4 vCPUs (Intel Xeon)"}, {"method": "r²SCAN+rVV10", "program": "our DFT code", "structure_from": "r²SCAN+rVV10", "calculation": "small strains", "values": {"bulk modulus": 56.7, "isotropic shear modulus": 50.2, "elastic constant C₁₁": 126, "elastic constant C₁₂": 22.3, "elastic constant C₄₄": 49.3}, "minus_measured": {"bulk modulus": 2.1, "isotropic shear modulus": 3.3, "elastic constant C₁₁": 8, "elastic constant C₁₂": -0.7, "elastic constant C₄₄": 2.8}, "vCPU_hours": 0.57, "longest_run": "Our DFT code, r²SCAN+rVV10 relaxation in a fixed cell for the elastic constants (3 atoms, 17×17×17 k-mesh, 3 steps): 65 s on 16 vCPUs (Intel Xeon)"}, {"method": "SCAN", "program": "VASP 6.6.1", "structure_from": "SCAN", "calculation": "small strains", "values": {"bulk modulus": 57.0, "isotropic shear modulus": 50.2, "elastic constant C₁₁": 125, "elastic constant C₁₂": 22.8, "elastic constant C₄₄": 49.5}, "minus_measured": {"bulk modulus": 2.4, "isotropic shear modulus": 3.3, "elastic constant C₁₁": 7, "elastic constant C₁₂": -0.2, "elastic constant C₄₄": 3.0}}], "hybrid functionals": [{"method": "B3LYP", "program": "our DFT code", "structure_from": "B3LYP", "calculation": "small strains in a hybrid", "notes": ["Our DFT code strained the relaxed crystal in B3LYP. Its stresses are corrected for a coarse k-mesh by runs of r²SCAN."], "values": {"bulk modulus": 51.9, "isotropic shear modulus": 46.6, "elastic constant C₁₁": 117, "elastic constant C₁₂": 19.3, "elastic constant C₄₄": 45.0}, "minus_measured": {"bulk modulus": -2.7, "isotropic shear modulus": -0.3, "elastic constant C₁₁": -1, "elastic constant C₁₂": -3.7, "elastic constant C₄₄": -1.5}, "vCPU_hours": 0.34, "longest_run": "Our DFT code, r²SCAN relaxation in a fixed cell for the elastic constants (3 atoms, 16×16×16 k-mesh, 3 steps): 29 s on 16 vCPUs (AMD EPYC)"}, {"method": "HSE06", "program": "our DFT code", "structure_from": "HSE06", "calculation": "small strains in HSE06", "notes": ["Our DFT code strained the relaxed crystal in HSE06. Its stresses are corrected for a coarse k-mesh by runs of r²SCAN."], "values": {"bulk modulus": 54.5, "isotropic shear modulus": 47.6, "elastic constant C₁₁": 120, "elastic constant C₁₂": 21.8, "elastic constant C₄₄": 46.7}, "minus_measured": {"bulk modulus": -0.1, "isotropic shear modulus": 0.7, "elastic constant C₁₁": 2, "elastic constant C₁₂": -1.2, "elastic constant C₄₄": 0.2}, "vCPU_hours": 0.26, "longest_run": "Our DFT code, r²SCAN single point for the elastic constants (3 atoms, 16×16×16 k-mesh): 17 s on 4 vCPUs (Intel Xeon)"}, {"method": "HSE06+D3", "program": "our DFT code", "structure_from": "HSE06+D3", "calculation": "small strains in HSE06", "notes": ["Our DFT code strained the relaxed crystal in HSE06+D3. Its stresses are corrected for a coarse k-mesh by runs of r²SCAN+rVV10."], "values": {"bulk modulus": 61.2, "isotropic shear modulus": 53.4, "elastic constant C₁₁": 132, "elastic constant C₁₂": 26.1, "elastic constant C₄₄": 53.9}, "minus_measured": {"bulk modulus": 6.6, "isotropic shear modulus": 6.5, "elastic constant C₁₁": 14, "elastic constant C₁₂": 3.1, "elastic constant C₄₄": 7.4}, "vCPU_hours": 0.73, "longest_run": "Our DFT code, r²SCAN+rVV10 relaxation in a fixed cell for the elastic constants (3 atoms, 17×17×17 k-mesh, 3 steps): 66 s on 16 vCPUs (Intel Xeon)"}, {"method": "HSEsol", "program": "our DFT code", "structure_from": "HSEsol", "calculation": "small strains in a hybrid", "notes": ["Our DFT code strained the relaxed crystal in HSEsol. Its stresses are corrected for a coarse k-mesh by runs of r²SCAN."], "values": {"bulk modulus": 56.5, "isotropic shear modulus": 49.1, "elastic constant C₁₁": 124, "elastic constant C₁₂": 22.9, "elastic constant C₄₄": 48.2}, "minus_measured": {"bulk modulus": 1.9, "isotropic shear modulus": 2.2, "elastic constant C₁₁": 6, "elastic constant C₁₂": -0.1, "elastic constant C₄₄": 1.7}, "vCPU_hours": 0.3, "longest_run": "Our DFT code, r²SCAN single point for the elastic constants (3 atoms, 17×17×17 k-mesh): 39 s on 4 vCPUs (Intel Xeon)"}, {"method": "PBE0", "program": "our DFT code", "structure_from": "PBE0", "calculation": "small strains in a hybrid", "notes": ["Our DFT code strained the relaxed crystal in PBE0. Its stresses are corrected for a coarse k-mesh by runs of r²SCAN."], "values": {"bulk modulus": 55.1, "isotropic shear modulus": 48.2, "elastic constant C₁₁": 121, "elastic constant C₁₂": 22.0, "elastic constant C₄₄": 47.4}, "minus_measured": {"bulk modulus": 0.5, "isotropic shear modulus": 1.3, "elastic constant C₁₁": 3, "elastic constant C₁₂": -1.0, "elastic constant C₄₄": 0.9}, "vCPU_hours": 0.36, "longest_run": "Our DFT code, r²SCAN relaxation in a fixed cell for the elastic constants (3 atoms, 16×16×16 k-mesh, 3 steps): 29 s on 16 vCPUs (AMD EPYC)"}, {"method": "r²SCAN0", "program": "our DFT code", "structure_from": "r²SCAN0", "calculation": "small strains in a hybrid", "notes": ["Our DFT code strained the relaxed crystal in r²SCAN0. Its stresses are corrected for a coarse k-mesh by runs of r²SCAN."], "values": {"bulk modulus": 58.1, "isotropic shear modulus": 52.2, "elastic constant C₁₁": 130, "elastic constant C₁₂": 22.0, "elastic constant C₄₄": 51.0}, "minus_measured": {"bulk modulus": 3.5, "isotropic shear modulus": 5.3, "elastic constant C₁₁": 12, "elastic constant C₁₂": -1.0, "elastic constant C₄₄": 4.5}, "vCPU_hours": 0.6, "longest_run": "Our DFT code, r²SCAN single point for the elastic constants (3 atoms, 17×17×17 k-mesh): 38 s on 4 vCPUs (Intel Xeon)"}, {"method": "r²SCANh", "program": "our DFT code", "structure_from": "r²SCANh", "calculation": "small strains in a hybrid", "notes": ["Our DFT code strained the relaxed crystal in r²SCANh. Its stresses are corrected for a coarse k-mesh by runs of r²SCAN."], "values": {"bulk modulus": 57.2, "isotropic shear modulus": 51.0, "elastic constant C₁₁": 127, "elastic constant C₁₂": 22.0, "elastic constant C₄₄": 49.9}, "minus_measured": {"bulk modulus": 2.6, "isotropic shear modulus": 4.1, "elastic constant C₁₁": 9, "elastic constant C₁₂": -1.0, "elastic constant C₄₄": 3.4}, "vCPU_hours": 0.35, "longest_run": "Our DFT code, r²SCAN single point for the elastic constants (3 atoms, 17×17×17 k-mesh): 39 s on 4 vCPUs (Intel Xeon)"}]}}